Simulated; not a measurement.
{"formula": "Cr2(SO4)3", "space_group": "R-3", "property": "cell", "units": {"volume": "Å³ per atom", "a": "Å", "c": "Å"}, "notes": ["The measured volume is a single paper's, mostly at room temperature, and other papers' can differ from it by 1 or 2%.", "A calculated cell leaves out zero-point and thermal expansion, unless its method names them.", "The starting structure is a measured one from the Crystallography Open Database, with 34 atoms in the primitive cell.", "The ground states with a U are in r²SCAN+U (U = 1 eV on Cr) and PBE+U (U = 2.8 eV on Cr).", "Each ground state has the lowest of a few collinear magnetic orders, which needn't be the real crystal's.", "A method without structure_from relaxed the crystal itself. Its time sums all of its runs on this crystal, with any search of magnetic orders. A method with structure_from starts from that ground state, whose runs its time leaves out, and so does one with relaxed_again_from, which then relaxes the crystal by its own method. Runs on elements and free atoms, which many crystals share, are mostly left out too. Machines differ, so like runs' times can differ severalfold. K-points are counted before symmetry."], "caution": "Some of these results are doubtful; see the notes after them.", "measured": [{"quantity": "volume", "value": 12.3, "conditions": "at an unlisted temperature", "source": "Zeitschrift für Kristallographie 204, 57, 1993; COD 9011500"}, {"quantity": "a", "value": 8.124, "conditions": "at an unlisted temperature", "source": "Zeitschrift für Kristallographie 204, 57, 1993; COD 9011500"}, {"quantity": "c", "value": 21.944, "conditions": "at an unlisted temperature", "source": "Zeitschrift für Kristallographie 204, 57, 1993; COD 9011500"}], "calculated": {"learned potentials": [{"method": "PET-OMATPES (a learned potential that was trained on r²SCAN), at its own relaxed structure and not DFT's", "program": "UPET 0.3.1; MACE 0.3.16; ASE 3.30", "calculation": "a look by learned potentials", "values": {"volume": 12.3}, "minus_measured": {"volume": 0.0}, "vCPU_hours": 0.7, "longest_run": "The learned potentials MACE-MPA-0, PET-MAD, PET-OMat and PET-OMATPES, relaxation in each (68 atoms): 2.1 min on 4 vCPUs (AMD EPYC)"}], "the local density approximation": [{"method": "LDA", "program": "our DFT code", "values": {"volume": 11.88, "a": 8.021, "c": 21.743}, "minus_measured": {"volume": -0.42, "a": -0.103, "c": -0.201}, "volume_above_measured_percent": -3.4, "magnetic_order": "antiferromagnetic", "vCPU_hours": 1.7, "longest_run": "Our DFT code, LDA single point (34 atoms, 100 k-points, spin-polarised): 62 s on 16 vCPUs (Intel Xeon)"}], "GGAs": [{"method": "AM05", "program": "VASP 6.6.1", "values": {"volume": 12.56, "a": 8.185, "c": 22.079}, "minus_measured": {"volume": 0.26, "a": 0.061, "c": 0.135}, "volume_above_measured_percent": 2.1, "magnetic_order": "antiferromagnetic"}, {"method": "BLYP", "program": "our DFT code", "values": {"volume": 13.29, "a": 8.344, "c": 22.479}, "minus_measured": {"volume": 0.99, "a": 0.22, "c": 0.535}, "volume_above_measured_percent": 8.1, "magnetic_order": "antiferromagnetic", "vCPU_hours": 1.4, "longest_run": "Our DFT code, BLYP single point with band energies (34 atoms, 98 k-points, bands at 45 k-points, spin-polarised): 55 s on 16 vCPUs (Intel Xeon)"}, {"method": "PBE", "program": "VASP 6.6.1", "values": {"volume": 12.85, "a": 8.241, "c": 22.28}, "minus_measured": {"volume": 0.55, "a": 0.117, "c": 0.336}, "volume_above_measured_percent": 4.5, "magnetic_order": "antiferromagnetic"}, {"method": "PBE", "program": "our DFT code", "values": {"volume": 12.87, "a": 8.245, "c": 22.289}, "minus_measured": {"volume": 0.57, "a": 0.121, "c": 0.345}, "volume_above_measured_percent": 4.6, "magnetic_order": "antiferromagnetic", "vCPU_hours": 1.2, "longest_run": "Our DFT code, PBE single point with band energies (34 atoms, 98 k-points, bands at 44 k-points, spin-polarised): 54 s on 16 vCPUs (AMD EPYC)"}, {"method": "PBEsol", "program": "our DFT code", "values": {"volume": 12.37, "a": 8.131, "c": 22.041}, "minus_measured": {"volume": 0.07, "a": 0.007, "c": 0.097}, "volume_above_measured_percent": 0.6, "magnetic_order": "antiferromagnetic", "vCPU_hours": 1.5, "longest_run": "Our DFT code, PBEsol single point with band energies (34 atoms, 100 k-points, bands at 45 k-points, spin-polarised): 2.5 min on 16 vCPUs (AMD EPYC)"}, {"method": "PBEsol", "program": "VASP 6.6.1", "values": {"volume": 12.37, "a": 8.129, "c": 22.041}, "minus_measured": {"volume": 0.07, "a": 0.005, "c": 0.097}, "volume_above_measured_percent": 0.6, "magnetic_order": "antiferromagnetic"}, {"method": "revPBE", "program": "our DFT code", "values": {"volume": 13.27, "a": 8.336, "c": 22.486}, "minus_measured": {"volume": 0.97, "a": 0.212, "c": 0.542}, "volume_above_measured_percent": 7.9, "magnetic_order": "antiferromagnetic", "vCPU_hours": 1.4, "longest_run": "Our DFT code, revPBE single point with band energies (34 atoms, 98 k-points, bands at 44 k-points, spin-polarised): 81 s on 16 vCPUs (Intel Xeon)"}, {"method": "RPBE", "program": "our DFT code", "values": {"volume": 13.36, "a": 8.357, "c": 22.538}, "minus_measured": {"volume": 1.06, "a": 0.233, "c": 0.594}, "volume_above_measured_percent": 8.7, "magnetic_order": "antiferromagnetic", "vCPU_hours": 1.6, "longest_run": "Our DFT code, RPBE single point with band energies (34 atoms, 98 k-points, bands at 44 k-points, spin-polarised): 1.9 min on 16 vCPUs (Intel Xeon)"}], "GGAs with dispersion forces": [{"method": "BEEF-vdW", "program": "VASP 6.6.1", "values": {"volume": 12.86, "a": 8.239, "c": 22.308}, "minus_measured": {"volume": 0.56, "a": 0.115, "c": 0.364}, "volume_above_measured_percent": 4.5, "magnetic_order": "antiferromagnetic"}, {"method": "optB86b-vdW", "program": "VASP 6.6.1", "values": {"volume": 12.34, "a": 8.115, "c": 22.077}, "minus_measured": {"volume": 0.04, "a": -0.009, "c": 0.133}, "volume_above_measured_percent": 0.4, "magnetic_order": "antiferromagnetic"}, {"method": "optB88-vdW", "program": "VASP 6.6.1", "values": {"volume": 12.41, "a": 8.13, "c": 22.114}, "minus_measured": {"volume": 0.11, "a": 0.006, "c": 0.17}, "volume_above_measured_percent": 0.9, "magnetic_order": "antiferromagnetic"}, {"method": "PBE+D3", "program": "our DFT code", "caution": "Some of these results are doubtful; see the notes after them.", "values": {"volume": 12.84, "a": 8.239, "c": 22.275}, "minus_measured": {"volume": 0.54, "a": 0.115, "c": 0.331}, "volume_above_measured_percent": 4.4, "magnetic_order": "antiferromagnetic", "vCPU_hours": 1.9, "longest_run": "Our DFT code, PBE+D3 single point with band energies (34 atoms, 98 k-points, bands at 59 k-points, spin-polarised): 2.2 min on 16 vCPUs (Intel Xeon)"}, {"method": "rev-vdW-DF2", "program": "VASP 6.6.1", "values": {"volume": 12.4, "a": 8.129, "c": 22.101}, "minus_measured": {"volume": 0.1, "a": 0.005, "c": 0.157}, "volume_above_measured_percent": 0.8, "magnetic_order": "antiferromagnetic"}, {"method": "revPBE+D3", "program": "our DFT code", "caution": "Some of these results are doubtful; see the notes after them.", "values": {"volume": 12.78, "a": 8.215, "c": 22.297}, "minus_measured": {"volume": 0.48, "a": 0.091, "c": 0.353}, "volume_above_measured_percent": 3.9, "magnetic_order": "antiferromagnetic", "vCPU_hours": 1.6, "longest_run": "Our DFT code, revPBE+D3 single point with band energies (34 atoms, 98 k-points, bands at 45 k-points, spin-polarised): 89 s on 16 vCPUs (Intel Xeon)"}, {"method": "rVV10", "program": "VASP 6.6.1", "values": {"volume": 12.57, "a": 8.161, "c": 22.225}, "minus_measured": {"volume": 0.27, "a": 0.037, "c": 0.281}, "volume_above_measured_percent": 2.2, "magnetic_order": "antiferromagnetic"}, {"method": "vdW-DF-cx", "program": "VASP 6.6.1", "values": {"volume": 12.3, "a": 8.11, "c": 22.034}, "minus_measured": {"volume": 0.0, "a": -0.014, "c": 0.09}, "volume_above_measured_percent": 0.1, "magnetic_order": "antiferromagnetic"}, {"method": "vdW-DF2", "program": "VASP 6.6.1", "values": {"volume": 13.07, "a": 8.279, "c": 22.458}, "minus_measured": {"volume": 0.77, "a": 0.155, "c": 0.514}, "volume_above_measured_percent": 6.3, "magnetic_order": "antiferromagnetic"}, {"method": "vdW-DF3-opt2", "program": "VASP 6.6.1", "values": {"volume": 12.32, "a": 8.11, "c": 22.066}, "minus_measured": {"volume": 0.02, "a": -0.014, "c": 0.122}, "volume_above_measured_percent": 0.2, "magnetic_order": "antiferromagnetic"}], "meta-GGAs": [{"method": "LAK", "program": "VASP 6.6.1", "values": {"volume": 12.48, "a": 8.148, "c": 22.133}, "minus_measured": {"volume": 0.18, "a": 0.024, "c": 0.189}, "volume_above_measured_percent": 1.5, "magnetic_order": "antiferromagnetic"}, {"method": "MS2", "program": "VASP 6.6.1", "values": {"volume": 12.4, "a": 8.131, "c": 22.094}, "minus_measured": {"volume": 0.1, "a": 0.007, "c": 0.15}, "volume_above_measured_percent": 0.9, "magnetic_order": "antiferromagnetic"}, {"method": "revTPSS", "program": "VASP 6.6.1", "values": {"volume": 12.66, "a": 8.194, "c": 22.198}, "minus_measured": {"volume": 0.36, "a": 0.07, "c": 0.254}, "volume_above_measured_percent": 2.9, "magnetic_order": "antiferromagnetic"}, {"method": "r²SCAN", "program": "our DFT code", "values": {"volume": 12.4, "a": 8.135, "c": 22.073}, "minus_measured": {"volume": 0.1, "a": 0.011, "c": 0.129}, "volume_above_measured_percent": 0.9, "magnetic_order": "antiferromagnetic", "vCPU_hours": 1.6, "longest_run": "Our DFT code, r²SCAN single point with band energies (34 atoms, 98 k-points, bands at 44 k-points, spin-polarised): 60 s on 16 vCPUs (Intel Xeon)"}, {"method": "r²SCAN", "program": "VASP 6.6.1", "values": {"volume": 12.37, "a": 8.126, "c": 22.069}, "minus_measured": {"volume": 0.07, "a": 0.002, "c": 0.125}, "volume_above_measured_percent": 0.6, "magnetic_order": "antiferromagnetic"}, {"method": "r²SCAN", "program": "ABINIT 10.8.3", "values": {"volume": 12.41, "a": 8.137, "c": 22.078}, "minus_measured": {"volume": 0.11, "a": 0.013, "c": 0.134}, "volume_above_measured_percent": 0.9, "magnetic_order": "ferromagnetic, undecided"}, {"method": "r²SCAN+D3", "program": "our DFT code", "caution": "Some of these results are doubtful; see the notes after them.", "values": {"volume": 12.51, "a": 8.151, "c": 22.174}, "minus_measured": {"volume": 0.21, "a": 0.027, "c": 0.23}, "volume_above_measured_percent": 1.7, "magnetic_order": "antiferromagnetic", "vCPU_hours": 2.1, "longest_run": "Our DFT code, r²SCAN+D3 single point with band energies (34 atoms, 98 k-points, bands at 45 k-points, spin-polarised): 2.5 min on 16 vCPUs (Intel Xeon)"}, {"method": "r²SCAN+D4", "program": "our DFT code", "values": {"volume": 12.23, "a": 8.094, "c": 21.99}, "minus_measured": {"volume": -0.07, "a": -0.03, "c": 0.046}, "volume_above_measured_percent": -0.5, "magnetic_order": "antiferromagnetic", "vCPU_hours": 1.7, "longest_run": "Our DFT code, r²SCAN+D4 relaxation (34 atoms, 25 k-points, spin-polarised, 7 steps): 45 s on 16 vCPUs (AMD EPYC)"}, {"method": "r²SCAN+rVV10", "program": "our DFT code", "values": {"volume": 12.18, "a": 8.077, "c": 21.991}, "minus_measured": {"volume": -0.12, "a": -0.047, "c": 0.047}, "volume_above_measured_percent": -0.9, "magnetic_order": "antiferromagnetic", "vCPU_hours": 1.7, "longest_run": "Our DFT code, r²SCAN+rVV10 single point with band energies (34 atoms, 100 k-points, bands at 45 k-points, spin-polarised): 41 s on 16 vCPUs (AMD EPYC)"}, {"method": "SCAN", "program": "VASP 6.6.1", "values": {"volume": 12.3, "a": 8.114, "c": 21.997}, "minus_measured": {"volume": 0.0, "a": -0.01, "c": 0.053}, "volume_above_measured_percent": 0.0, "magnetic_order": "antiferromagnetic"}], "functionals with a Hubbard U": [{"method": "PBE+U", "program": "our DFT code", "values": {"volume": 12.94, "a": 8.254, "c": 22.37}, "minus_measured": {"volume": 0.64, "a": 0.13, "c": 0.426}, "volume_above_measured_percent": 5.2, "magnetic_order": "antiferromagnetic", "vCPU_hours": 2.3, "longest_run": "Our DFT code, PBE+U single point with band energies (34 atoms, 98 k-points, bands at 59 k-points, spin-polarised): 2.2 min on 16 vCPUs (Intel Xeon)"}, {"method": "r²SCAN+U", "program": "our DFT code", "values": {"volume": 12.43, "a": 8.139, "c": 22.098}, "minus_measured": {"volume": 0.13, "a": 0.015, "c": 0.154}, "volume_above_measured_percent": 1.1, "magnetic_order": "antiferromagnetic", "vCPU_hours": 1.9, "longest_run": "Our DFT code, r²SCAN+U single point with band energies (34 atoms, 98 k-points, bands at 59 k-points, spin-polarised): 65 s on 16 vCPUs (AMD EPYC)"}], "hybrid functionals": [{"method": "B3LYP", "program": "our DFT code", "values": {"volume": 12.9, "a": 8.272, "c": 22.204}, "minus_measured": {"volume": 0.6, "a": 0.148, "c": 0.26}, "volume_above_measured_percent": 4.9, "magnetic_order": "antiferromagnetic", "vCPU_hours": 7.7, "longest_run": "Our DFT code, B3LYP relaxation (34 atoms, 16 k-points, spin-polarised, 7 steps): 9.9 min on 16 vCPUs (AMD EPYC)"}, {"method": "HSE06", "program": "our DFT code", "values": {"volume": 12.56, "a": 8.192, "c": 22.052}, "minus_measured": {"volume": 0.26, "a": 0.068, "c": 0.108}, "volume_above_measured_percent": 2.2, "magnetic_order": "antiferromagnetic", "vCPU_hours": 6.0, "longest_run": "Our DFT code, HSE06 single point (34 atoms, 16 k-points, spin-polarised): 3.8 min on 16 vCPUs (Intel Xeon)"}, {"method": "HSE06+D3", "program": "our DFT code", "caution": "Some of these results are doubtful; see the notes after them.", "values": {"volume": 12.21, "a": 8.109, "c": 21.874}, "minus_measured": {"volume": -0.09, "a": -0.015, "c": -0.07}, "volume_above_measured_percent": -0.7, "magnetic_order": "antiferromagnetic", "vCPU_hours": 5.1, "longest_run": "Our DFT code, HSE06+D3 relaxation (34 atoms, 16 k-points, spin-polarised, 6 steps): 2.8 min on 16 vCPUs (AMD EPYC)"}, {"method": "HSEsol", "program": "our DFT code", "values": {"volume": 12.23, "a": 8.113, "c": 21.885}, "minus_measured": {"volume": -0.07, "a": -0.011, "c": -0.059}, "volume_above_measured_percent": -0.6, "magnetic_order": "antiferromagnetic", "vCPU_hours": 13, "longest_run": "Our DFT code, HSEsol relaxation (34 atoms, 16 k-points, spin-polarised, 8 steps): 20 min on 16 vCPUs (Intel Xeon)"}, {"method": "PBE0", "program": "our DFT code", "values": {"volume": 12.55, "a": 8.189, "c": 22.047}, "minus_measured": {"volume": 0.25, "a": 0.065, "c": 0.103}, "volume_above_measured_percent": 2.1, "magnetic_order": "antiferromagnetic", "vCPU_hours": 5.8, "longest_run": "Our DFT code, PBE0 single point with band energies (34 atoms, 16 k-points, bands at 2 k-points, spin-polarised): 3.8 min on 16 vCPUs (AMD EPYC)"}, {"method": "r²SCAN0", "program": "our DFT code", "values": {"volume": 12.3, "a": 8.124, "c": 21.946}, "minus_measured": {"volume": 0.0, "a": 0.0, "c": 0.002}, "volume_above_measured_percent": 0.0, "magnetic_order": "antiferromagnetic", "vCPU_hours": 7.1, "longest_run": "Our DFT code, r²SCAN0 relaxation (34 atoms, 16 k-points, spin-polarised, 6 steps): 7.5 min on 16 vCPUs (Intel Xeon)"}, {"method": "r²SCANh", "program": "our DFT code", "values": {"volume": 12.36, "a": 8.131, "c": 22.014}, "minus_measured": {"volume": 0.06, "a": 0.007, "c": 0.07}, "volume_above_measured_percent": 0.5, "magnetic_order": "antiferromagnetic", "vCPU_hours": 5.3, "longest_run": "Our DFT code, r²SCANh relaxation (34 atoms, 16 k-points, spin-polarised, 6 steps): 3.7 min on 16 vCPUs (AMD EPYC)"}]}, "without_a_value": [{"methods": ["r²SCAN-L in VASP"], "why": "Our set-up doesn't run it."}, {"methods": ["OFR2 in VASP"], "why": "Our set-up doesn't run it."}], "notes_on_the_results": {"notes_on_several_methods": [{"methods": ["PBE+D3", "revPBE+D3", "r²SCAN+D3", "HSE06+D3"], "note": "D3's coefficients change steeply with this crystal's size, which may have given it a false cell, energy, modulus or magnetic order."}]}}